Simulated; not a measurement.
{"formula": "ErFeO3", "space_group": "Pnma", "property": "magnetic order and moments", "units": {}, "notes": ["A real order can be non-collinear, or repeat over a longer distance than any of the few arrangements that are calculated.", "A calculated order is given here only by its sort, so an antiferromagnetic one may have another pattern than the measured one.", "The measured volume is a single paper's, mostly at room temperature, and other papers' can differ from it by 1 or 2%.", "The starting structure is a measured one from the Crystallography Open Database, with 20 atoms in the primitive cell.", "Our PAW files hold the 4f electrons of Er in the core, as those of a trivalent ion, so its 4f moments and levels are left out unless a method treats that shell by name.", "The ground states with a U are in r²SCAN+U (U = 2.5 eV on Fe) and PBE+U (U = 3.5 eV on Fe).", "Each ground state has the lowest of a few collinear magnetic orders, which needn't be the real crystal's.", "A method without structure_from relaxed the crystal itself. Its time sums all of its runs on this crystal, with any search of magnetic orders. A method with structure_from starts from that ground state, whose runs its time leaves out, and so does one with relaxed_again_from, which then relaxes the crystal by its own method. Runs on elements and free atoms, which many crystals share, are mostly left out too. Machines differ, so like runs' times can differ severalfold. K-points are counted before symmetry."], "measured": [{"quantity": "magnetic order of Er", "value": "antiferromagnetic", "conditions": "of the Er moments, G type for Fe and C type for Er, by neutron diffraction", "source": "quoted by O'Brien et al., arXiv:2109.04610, 2021", "remark": "The calculation holds the 4f electrons of Er in the core, and so leaves out their moments."}, {"quantity": "magnetic order of Fe", "value": "antiferromagnetic", "conditions": "of the Fe moments, with the iron in a G-type pattern", "source": "quoted by Massa et al., arXiv:2303.02786, 2023"}], "calculated": {"the local density approximation": [{"method": "LDA, among collinear orders", "program": "dft", "notes": ["The ground state's runs didn't search the filling of the open d or f shell, so a state of lower energy, perhaps with a gap, may have been missed."], "values": {"magnetic order of Er": "ferromagnetic", "magnetic order of Fe": "ferromagnetic"}, "volume_above_measured_percent": -13.9, "vCPU_hours": 12, "longest_run": "LDA single point (80 atoms, 128 k-points, spin-polarised): 7.3 min on 16 vCPUs (AMD EPYC)"}], "GGAs": [{"method": "BLYP, among collinear orders", "program": "dft", "notes": ["The ground state's runs didn't search the filling of the open d or f shell, so a state of lower energy, perhaps with a gap, may have been missed."], "values": {"magnetic order of Er": "antiferromagnetic", "magnetic order of Fe": "antiferromagnetic"}, "volume_above_measured_percent": 3.7, "vCPU_hours": 17, "longest_run": "BLYP relaxation (40 atoms, 80 k-points, spin-polarised, 13 steps): 19 min on 16 vCPUs (Intel Xeon)"}, {"method": "PBE, among collinear orders", "program": "dft", "values": {"magnetic order of Er": "antiferromagnetic", "magnetic order of Fe": "antiferromagnetic"}, "volume_above_measured_percent": 0.7, "vCPU_hours": 5.4, "longest_run": "PBE relaxation (20 atoms, 180 k-points, spin-polarised, 16 steps): 2.8 min on 16 vCPUs (AMD EPYC)"}, {"method": "PBEsol, among collinear orders", "program": "dft", "values": {"magnetic order of Er": "antiferromagnetic", "magnetic order of Fe": "antiferromagnetic"}, "volume_above_measured_percent": -3.6, "vCPU_hours": 8.4, "longest_run": "PBEsol single point (20 atoms, 96 k-points, spin-polarised, light settings): 13 min on 4 vCPUs (Intel Xeon)"}, {"method": "revPBE, among collinear orders", "program": "dft", "values": {"magnetic order of Er": "antiferromagnetic", "magnetic order of Fe": "antiferromagnetic"}, "volume_above_measured_percent": 3.0, "vCPU_hours": 4.8, "longest_run": "revPBE relaxation (20 atoms, 420 k-points, spin-polarised, 6 steps): 3.1 min on 16 vCPUs (Intel Xeon)"}, {"method": "RPBE, among collinear orders", "program": "dft", "values": {"magnetic order of Er": "antiferromagnetic", "magnetic order of Fe": "antiferromagnetic"}, "volume_above_measured_percent": 3.9, "vCPU_hours": 5.4, "longest_run": "RPBE relaxation (20 atoms, 420 k-points, spin-polarised, 6 steps): 2.5 min on 16 vCPUs (AMD EPYC)"}], "GGAs with dispersion forces": [{"method": "PBE+D3, among collinear orders", "program": "dft", "values": {"magnetic order of Er": "antiferromagnetic", "magnetic order of Fe": "antiferromagnetic"}, "volume_above_measured_percent": -1.1, "vCPU_hours": 9.5, "longest_run": "PBE+D3 relaxation (20 atoms, 200 k-points, spin-polarised, 12 steps): 9.9 min on 16 vCPUs (Intel Xeon)"}, {"method": "revPBE+D3, among collinear orders", "program": "dft", "values": {"magnetic order of Er": "antiferromagnetic", "magnetic order of Fe": "antiferromagnetic"}, "volume_above_measured_percent": -0.6, "vCPU_hours": 4.7, "longest_run": "revPBE+D3 relaxation (20 atoms, 200 k-points, spin-polarised, 9 steps): 3.8 min on 16 vCPUs (AMD EPYC)"}], "meta-GGAs": [{"method": "r²SCAN+D3, among collinear orders", "program": "dft", "values": {"magnetic order of Er": "antiferromagnetic", "magnetic order of Fe": "antiferromagnetic"}, "volume_above_measured_percent": -2.3, "vCPU_hours": 2.7, "longest_run": "r²SCAN+D3 relaxation (20 atoms, 90 k-points, spin-polarised, 7 steps): 59 s on 16 vCPUs (AMD EPYC)"}, {"method": "r²SCAN+D4, among collinear orders", "program": "dft", "values": {"magnetic order of Er": "antiferromagnetic", "magnetic order of Fe": "antiferromagnetic"}, "volume_above_measured_percent": -2.2, "vCPU_hours": 2.8, "longest_run": "r²SCAN+D4 relaxation (20 atoms, 90 k-points, spin-polarised, 7 steps): 68 s on 16 vCPUs (AMD EPYC)"}, {"method": "r²SCAN+rVV10, among collinear orders", "program": "dft", "values": {"magnetic order of Er": "antiferromagnetic", "magnetic order of Fe": "antiferromagnetic"}, "volume_above_measured_percent": -2.5, "vCPU_hours": 2.5, "longest_run": "r²SCAN+rVV10 relaxation (20 atoms, 54 k-points, spin-polarised, 7 steps): 50 s on 16 vCPUs (AMD EPYC)"}, {"method": "r²SCAN, among collinear orders", "program": "dft", "values": {"magnetic order of Er": "antiferromagnetic", "magnetic order of Fe": "antiferromagnetic"}, "volume_above_measured_percent": -1.6, "vCPU_hours": 2.5, "longest_run": "r²SCAN single point (40 atoms, 36 k-points, spin-polarised, light settings): 52 s on 16 vCPUs (Intel Xeon)"}], "functionals with a Hubbard U": [{"method": "PBE+U, among collinear orders", "program": "dft", "values": {"magnetic order of Er": "antiferromagnetic", "magnetic order of Fe": "antiferromagnetic"}, "volume_above_measured_percent": 2.2, "vCPU_hours": 2.4, "longest_run": "PBE+U single point (20 atoms, 54 k-points, spin-polarised): 3.4 min on 4 vCPUs (Intel Xeon)"}, {"method": "r²SCAN+U, among collinear orders", "program": "dft", "values": {"magnetic order of Er": "antiferromagnetic", "magnetic order of Fe": "antiferromagnetic"}, "volume_above_measured_percent": -0.8, "vCPU_hours": 4.7, "longest_run": "r²SCAN+U relaxation (20 atoms, 54 k-points, spin-polarised, 13 steps): 7.5 min on 16 vCPUs (AMD EPYC)"}], "hybrid functionals": [{"method": "B3LYP, among a few collinear orders from r²SCAN's search", "program": "dft", "values": {"magnetic order of Er": "antiferromagnetic", "magnetic order of Fe": "antiferromagnetic"}, "volume_above_measured_percent": 1.6, "vCPU_hours": 11, "longest_run": "B3LYP relaxation (20 atoms, 24 k-points, spin-polarised, 7 steps): 11 min on 16 vCPUs (AMD EPYC)"}, {"method": "HSE06+D3, among a few collinear orders from r²SCAN's search", "program": "dft", "values": {"magnetic order of Er": "antiferromagnetic", "magnetic order of Fe": "antiferromagnetic"}, "volume_above_measured_percent": -3.2, "vCPU_hours": 9.0, "longest_run": "HSE06+D3 relaxation (20 atoms, 24 k-points, spin-polarised, 5 steps): 7.6 min on 16 vCPUs (Intel Xeon)"}, {"method": "HSE06, among a few collinear orders from r²SCAN's search", "program": "dft", "values": {"magnetic order of Er": "antiferromagnetic", "magnetic order of Fe": "antiferromagnetic"}, "volume_above_measured_percent": -1.3, "vCPU_hours": 7.9, "longest_run": "HSE06 relaxation (20 atoms, 24 k-points, spin-polarised, 5 steps): 5.8 min on 16 vCPUs (AMD EPYC)"}, {"method": "HSEsol, among a few collinear orders from r²SCAN's search", "program": "dft", "values": {"magnetic order of Er": "antiferromagnetic", "magnetic order of Fe": "antiferromagnetic"}, "volume_above_measured_percent": -3.8, "vCPU_hours": 9.8, "longest_run": "HSEsol relaxation (20 atoms, 24 k-points, spin-polarised, 7 steps): 8.9 min on 16 vCPUs (AMD EPYC)"}, {"method": "PBE0, among a few collinear orders from r²SCAN's search", "program": "dft", "values": {"magnetic order of Er": "antiferromagnetic", "magnetic order of Fe": "antiferromagnetic"}, "volume_above_measured_percent": -1.3, "vCPU_hours": 9.1, "longest_run": "PBE0 relaxation (20 atoms, 24 k-points, spin-polarised, 5 steps): 8.2 min on 16 vCPUs (AMD EPYC)"}, {"method": "r²SCAN0, among a few collinear orders from r²SCAN's search", "program": "dft", "values": {"magnetic order of Er": "antiferromagnetic", "magnetic order of Fe": "antiferromagnetic"}, "volume_above_measured_percent": -2.5, "vCPU_hours": 9.6, "longest_run": "r²SCAN0 relaxation (20 atoms, 24 k-points, spin-polarised, 5 steps): 6.8 min on 16 vCPUs (AMD EPYC)"}, {"method": "r²SCANh, among a few collinear orders from r²SCAN's search", "program": "dft", "values": {"magnetic order of Er": "antiferromagnetic", "magnetic order of Fe": "antiferromagnetic"}, "volume_above_measured_percent": -1.9, "vCPU_hours": 7.7, "longest_run": "r²SCANh relaxation (20 atoms, 24 k-points, spin-polarised, 5 steps): 4.0 min on 16 vCPUs (AMD EPYC)"}]}}